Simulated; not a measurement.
{"formula": "Zn2Mo3O8", "space_group": "P6_3mc", "property": "cell", "units": {"volume": "Å³ per atom", "a": "Å", "c": "Å"}, "notes": ["The measured volume is a single paper's, mostly at room temperature, and other papers' can differ from it by 1 or 2%.", "A calculated cell leaves out zero-point and thermal expansion, unless its method names them.", "The starting structure is a measured one from the Crystallography Open Database, with 26 atoms in the primitive cell.", "The ground states with a U are in r²SCAN+U (U = 2.7 eV on Mo) and PBE+U (U = 4.38 eV on Mo).", "A method without structure_from relaxed the crystal itself. Its time sums all of its runs on this crystal, with any search of magnetic orders. A method with structure_from starts from that ground state, whose runs its time leaves out, and so does one with relaxed_again_from, which then relaxes the crystal by its own method. Runs on elements and free atoms, which many crystals share, are mostly left out too. Machines differ, so like runs' times can differ severalfold. K-points are counted before symmetry."], "measured": [{"quantity": "volume", "value": 11.03, "conditions": "at an unlisted temperature", "source": "Abe et al., Journal of Solid State Chemistry, 2009; COD 1563740"}, {"quantity": "a", "value": 5.784, "conditions": "at an unlisted temperature", "source": "Abe et al., Journal of Solid State Chemistry, 2009; COD 1563740"}, {"quantity": "c", "value": 9.9, "conditions": "at an unlisted temperature", "source": "Abe et al., Journal of Solid State Chemistry, 2009; COD 1563740"}], "calculated": {"the local density approximation": [{"method": "LDA", "program": "our DFT code", "values": {"volume": 10.58, "a": 5.701, "c": 9.77}, "minus_measured": {"volume": -0.45, "a": -0.083, "c": -0.13}, "volume_above_measured_percent": -4.1, "vCPU_hours": 0.16, "longest_run": "Our DFT code, LDA single point with band energies (26 atoms, 48 k-points, bands at 50 k-points): 39 s on 4 vCPUs (AMD EPYC)"}], "GGAs": [{"method": "AM05", "program": "VASP 6.6.1", "values": {"volume": 10.93, "a": 5.743, "c": 9.948}, "minus_measured": {"volume": -0.1, "a": -0.041, "c": 0.048}, "volume_above_measured_percent": -0.9}, {"method": "BLYP", "program": "our DFT code", "values": {"volume": 11.7, "a": 5.881, "c": 10.16}, "minus_measured": {"volume": 0.67, "a": 0.097, "c": 0.26}, "volume_above_measured_percent": 6.1, "vCPU_hours": 0.19, "longest_run": "Our DFT code, BLYP single point (26 atoms, 196 k-points): 41 s on 4 vCPUs (AMD EPYC)"}, {"method": "PBE", "program": "VASP 6.6.1", "values": {"volume": 11.33, "a": 5.811, "c": 10.073}, "minus_measured": {"volume": 0.3, "a": 0.027, "c": 0.173}, "volume_above_measured_percent": 2.7}, {"method": "PBE", "program": "our DFT code", "values": {"volume": 11.32, "a": 5.809, "c": 10.069}, "minus_measured": {"volume": 0.29, "a": 0.025, "c": 0.169}, "volume_above_measured_percent": 2.6, "vCPU_hours": 0.17, "longest_run": "Our DFT code, PBE single point with band energies (26 atoms, 48 k-points, bands at 41 k-points): 35 s on 4 vCPUs (AMD EPYC)"}, {"method": "PBEsol", "program": "our DFT code", "values": {"volume": 10.9, "a": 5.744, "c": 9.915}, "minus_measured": {"volume": -0.13, "a": -0.04, "c": 0.015}, "volume_above_measured_percent": -1.2, "vCPU_hours": 0.21, "longest_run": "Our DFT code, PBEsol single point with band energies (26 atoms, 48 k-points, bands at 28 k-points): 36 s on 4 vCPUs (AMD EPYC)"}, {"method": "PBEsol", "program": "VASP 6.6.1", "values": {"volume": 10.91, "a": 5.746, "c": 9.919}, "minus_measured": {"volume": -0.12, "a": -0.038, "c": 0.019}, "volume_above_measured_percent": -1.1}, {"method": "revPBE", "program": "our DFT code", "values": {"volume": 11.54, "a": 5.838, "c": 10.17}, "minus_measured": {"volume": 0.51, "a": 0.054, "c": 0.27}, "volume_above_measured_percent": 4.6, "vCPU_hours": 0.2, "longest_run": "Our DFT code, revPBE single point (26 atoms, 196 k-points): 40 s on 4 vCPUs (AMD EPYC)"}, {"method": "RPBE", "program": "our DFT code", "values": {"volume": 11.63, "a": 5.849, "c": 10.205}, "minus_measured": {"volume": 0.6, "a": 0.065, "c": 0.305}, "volume_above_measured_percent": 5.4, "vCPU_hours": 0.19, "longest_run": "Our DFT code, RPBE single point with band energies (26 atoms, 48 k-points, bands at 28 k-points): 36 s on 4 vCPUs (AMD EPYC)"}], "GGAs with dispersion forces": [{"method": "BEEF-vdW", "program": "VASP 6.6.1", "values": {"volume": 11.45, "a": 5.833, "c": 10.102}, "minus_measured": {"volume": 0.42, "a": 0.049, "c": 0.202}, "volume_above_measured_percent": 3.8}, {"method": "optB86b-vdW", "program": "VASP 6.6.1", "values": {"volume": 11.07, "a": 5.779, "c": 9.953}, "minus_measured": {"volume": 0.04, "a": -0.005, "c": 0.053}, "volume_above_measured_percent": 0.4}, {"method": "optB88-vdW", "program": "VASP 6.6.1", "values": {"volume": 11.2, "a": 5.805, "c": 9.981}, "minus_measured": {"volume": 0.17, "a": 0.021, "c": 0.081}, "volume_above_measured_percent": 1.5}, {"method": "PBE+D3", "program": "our DFT code", "values": {"volume": 11.08, "a": 5.779, "c": 9.955}, "minus_measured": {"volume": 0.05, "a": -0.005, "c": 0.055}, "volume_above_measured_percent": 0.4, "vCPU_hours": 0.17, "longest_run": "Our DFT code, PBE+D3 single point (26 atoms, 48 k-points, spin-polarised): 30 s on 4 vCPUs (Intel Xeon)"}, {"method": "rev-vdW-DF2", "program": "VASP 6.6.1", "values": {"volume": 11.1, "a": 5.784, "c": 9.961}, "minus_measured": {"volume": 0.07, "a": 0.0, "c": 0.061}, "volume_above_measured_percent": 0.6}, {"method": "revPBE+D3", "program": "our DFT code", "values": {"volume": 11.05, "a": 5.777, "c": 9.942}, "minus_measured": {"volume": 0.02, "a": -0.007, "c": 0.042}, "volume_above_measured_percent": 0.2, "vCPU_hours": 0.16, "longest_run": "Our DFT code, revPBE+D3 single point (26 atoms, 48 k-points, spin-polarised): 33 s on 4 vCPUs (Intel Xeon)"}, {"method": "rVV10", "program": "VASP 6.6.1", "values": {"volume": 11.45, "a": 5.855, "c": 10.026}, "minus_measured": {"volume": 0.42, "a": 0.071, "c": 0.126}, "volume_above_measured_percent": 3.8}, {"method": "vdW-DF-cx", "program": "VASP 6.6.1", "values": {"volume": 10.96, "a": 5.758, "c": 9.923}, "minus_measured": {"volume": -0.07, "a": -0.026, "c": 0.023}, "volume_above_measured_percent": -0.7}, {"method": "vdW-DF2", "program": "VASP 6.6.1", "values": {"volume": 11.93, "a": 5.933, "c": 10.172}, "minus_measured": {"volume": 0.9, "a": 0.149, "c": 0.272}, "volume_above_measured_percent": 8.1}, {"method": "vdW-DF3-opt2", "program": "VASP 6.6.1", "values": {"volume": 11.05, "a": 5.777, "c": 9.941}, "minus_measured": {"volume": 0.02, "a": -0.007, "c": 0.041}, "volume_above_measured_percent": 0.2}], "meta-GGAs": [{"method": "LAK", "program": "VASP 6.6.1", "values": {"volume": 11.3, "a": 5.823, "c": 10.002}, "minus_measured": {"volume": 0.27, "a": 0.039, "c": 0.102}, "volume_above_measured_percent": 2.4}, {"method": "MS2", "program": "VASP 6.6.1", "values": {"volume": 10.94, "a": 5.754, "c": 9.918}, "minus_measured": {"volume": -0.09, "a": -0.03, "c": 0.018}, "volume_above_measured_percent": -0.8}, {"method": "revTPSS", "program": "VASP 6.6.1", "values": {"volume": 11.1, "a": 5.771, "c": 10.004}, "minus_measured": {"volume": 0.07, "a": -0.013, "c": 0.104}, "volume_above_measured_percent": 0.6}, {"method": "r²SCAN", "program": "our DFT code", "values": {"volume": 10.98, "a": 5.762, "c": 9.928}, "minus_measured": {"volume": -0.05, "a": -0.022, "c": 0.028}, "volume_above_measured_percent": -0.5, "vCPU_hours": 0.24, "longest_run": "Our DFT code, r²SCAN single point (26 atoms, 196 k-points): 41 s on 4 vCPUs (Intel Xeon)"}, {"method": "r²SCAN", "program": "VASP 6.6.1", "values": {"volume": 10.99, "a": 5.764, "c": 9.936}, "minus_measured": {"volume": -0.04, "a": -0.02, "c": 0.036}, "volume_above_measured_percent": -0.3}, {"method": "r²SCAN", "program": "ABINIT 10.8.3", "values": {"volume": 11.01, "a": 5.769, "c": 9.933}, "minus_measured": {"volume": -0.02, "a": -0.015, "c": 0.033}, "volume_above_measured_percent": -0.2}, {"method": "r²SCAN+D3", "program": "our DFT code", "values": {"volume": 10.88, "a": 5.748, "c": 9.882}, "minus_measured": {"volume": -0.15, "a": -0.036, "c": -0.018}, "volume_above_measured_percent": -1.4, "vCPU_hours": 0.29, "longest_run": "Our DFT code, r²SCAN+D3 single point (26 atoms, 196 k-points): 59 s on 4 vCPUs (Intel Xeon)"}, {"method": "r²SCAN+D4", "program": "our DFT code", "values": {"volume": 10.89, "a": 5.751, "c": 9.887}, "minus_measured": {"volume": -0.14, "a": -0.033, "c": -0.013}, "volume_above_measured_percent": -1.3, "vCPU_hours": 0.28, "longest_run": "Our DFT code, r²SCAN+D4 single point (26 atoms, 48 k-points, spin-polarised): 30 s on 4 vCPUs (AMD EPYC)"}, {"method": "r²SCAN+rVV10", "program": "our DFT code", "values": {"volume": 10.88, "a": 5.749, "c": 9.878}, "minus_measured": {"volume": -0.15, "a": -0.035, "c": -0.022}, "volume_above_measured_percent": -1.4, "vCPU_hours": 0.25, "longest_run": "Our DFT code, r²SCAN+rVV10 single point (26 atoms, 48 k-points, spin-polarised): 40 s on 4 vCPUs (Intel Xeon)"}, {"method": "SCAN", "program": "VASP 6.6.1", "values": {"volume": 10.92, "a": 5.755, "c": 9.897}, "minus_measured": {"volume": -0.11, "a": -0.029, "c": -0.003}, "volume_above_measured_percent": -1.0}], "functionals with a Hubbard U": [{"method": "PBE+U", "program": "our DFT code", "values": {"volume": 11.36, "a": 5.83, "c": 10.034}, "minus_measured": {"volume": 0.33, "a": 0.046, "c": 0.134}, "volume_above_measured_percent": 3.0, "vCPU_hours": 0.21, "longest_run": "Our DFT code, PBE+U relaxation (26 atoms, 48 k-points, 8 steps): 45 s on 4 vCPUs (Intel Xeon)"}, {"method": "r²SCAN+U", "program": "our DFT code", "values": {"volume": 11.0, "a": 5.773, "c": 9.91}, "minus_measured": {"volume": -0.03, "a": -0.011, "c": 0.01}, "volume_above_measured_percent": -0.3, "vCPU_hours": 0.26, "longest_run": "Our DFT code, r²SCAN+U single point with band energies (26 atoms, 196 k-points, bands at 25 k-points): 52 s on 4 vCPUs (Intel Xeon 6975P-C)"}], "hybrid functionals": [{"method": "B3LYP", "program": "our DFT code", "values": {"volume": 11.29, "a": 5.809, "c": 10.043}, "minus_measured": {"volume": 0.26, "a": 0.025, "c": 0.143}, "volume_above_measured_percent": 2.3, "vCPU_hours": 1.1, "longest_run": "Our DFT code, B3LYP relaxation (26 atoms, 32 k-points, 9 steps): 2.2 min on 16 vCPUs (Intel Xeon)"}, {"method": "HSE06", "program": "our DFT code", "values": {"volume": 10.95, "a": 5.741, "c": 9.973}, "minus_measured": {"volume": -0.08, "a": -0.043, "c": 0.073}, "volume_above_measured_percent": -0.8, "vCPU_hours": 0.86, "longest_run": "Our DFT code, HSE06 relaxation (26 atoms, 32 k-points, 6 steps): 82 s on 16 vCPUs (AMD EPYC)"}, {"method": "HSE06+D3", "program": "our DFT code", "values": {"volume": 10.7, "a": 5.709, "c": 9.855}, "minus_measured": {"volume": -0.33, "a": -0.075, "c": -0.045}, "volume_above_measured_percent": -3.0, "vCPU_hours": 1.1, "longest_run": "Our DFT code, HSE06+D3 relaxation (26 atoms, 32 k-points, 7 steps): 1.9 min on 16 vCPUs (Intel Xeon)"}, {"method": "HSEsol", "program": "our DFT code", "values": {"volume": 10.68, "a": 5.701, "c": 9.863}, "minus_measured": {"volume": -0.35, "a": -0.083, "c": -0.037}, "volume_above_measured_percent": -3.2, "vCPU_hours": 3.1, "longest_run": "Our DFT code, HSEsol relaxation (26 atoms, 32 k-points, 8 steps): 8.9 min on 16 vCPUs (Intel Xeon)"}, {"method": "PBE0", "program": "our DFT code", "values": {"volume": 10.94, "a": 5.742, "c": 9.967}, "minus_measured": {"volume": -0.09, "a": -0.042, "c": 0.067}, "volume_above_measured_percent": -0.8, "vCPU_hours": 1.3, "longest_run": "Our DFT code, PBE0 relaxation (26 atoms, 32 k-points, 7 steps): 2.1 min on 16 vCPUs (Intel Xeon)"}, {"method": "r²SCAN0", "program": "our DFT code", "values": {"volume": 10.77, "a": 5.72, "c": 9.887}, "minus_measured": {"volume": -0.26, "a": -0.064, "c": -0.013}, "volume_above_measured_percent": -2.3, "vCPU_hours": 1.2, "longest_run": "Our DFT code, r²SCAN0 relaxation (26 atoms, 32 k-points, 7 steps): 2.7 min on 16 vCPUs (Intel Xeon)"}, {"method": "r²SCANh", "program": "our DFT code", "values": {"volume": 10.89, "a": 5.744, "c": 9.912}, "minus_measured": {"volume": -0.14, "a": -0.04, "c": 0.012}, "volume_above_measured_percent": -1.3, "vCPU_hours": 0.95, "longest_run": "Our DFT code, r²SCANh single point with band energies (26 atoms, 48 k-points, bands at 1 k-point): 85 s on 16 vCPUs (Intel Xeon)"}]}, "without_a_value": [{"methods": ["r²SCAN-L in VASP"], "why": "Our set-up doesn't run it."}, {"methods": ["OFR2 in VASP"], "why": "Our set-up doesn't run it."}]}